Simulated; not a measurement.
{"formula": "BaFeF4", "space_group": "Cmc2_1", "property": "cell", "units": {"volume": "Å³ per atom", "a": "Å", "b": "Å", "c": "Å"}, "notes": ["The measured volume is a single paper's, mostly at room temperature, and other papers' can differ from it by 1 or 2%.", "A calculated cell leaves out zero-point and thermal expansion, unless its method names them.", "The starting structure is a measured one from the Crystallography Open Database, with 12 atoms in the primitive cell.", "The ground states with a U are in r²SCAN+U (U = 2.5 eV on Fe) and PBE+U (U = 3.5 eV on Fe).", "Each ground state has the lowest of a few collinear magnetic orders, which needn't be the real crystal's.", "A method without structure_from relaxed the crystal itself. Its time sums all of its runs on this crystal, with any search of magnetic orders. A method with structure_from starts from that ground state, whose runs its time leaves out, and so does one with relaxed_again_from, which then relaxes the crystal by its own method. Runs on elements and free atoms, which many crystals share, are mostly left out too. Machines differ, so like runs' times can differ severalfold. K-points are counted before symmetry."], "measured": [{"quantity": "volume", "value": 15.33, "conditions": "at an unlisted temperature", "source": "Averdunk and Hoppe, Zeitschrift für anorganische und allgemeine Chemie 559, 111, 1988; COD 1539611"}, {"quantity": "a", "value": 4.24, "conditions": "at an unlisted temperature", "source": "Averdunk and Hoppe, Zeitschrift für anorganische und allgemeine Chemie 559, 111, 1988; COD 1539611"}, {"quantity": "b", "value": 14.873, "conditions": "at an unlisted temperature", "source": "Averdunk and Hoppe, Zeitschrift für anorganische und allgemeine Chemie 559, 111, 1988; COD 1539611"}, {"quantity": "c", "value": 5.834, "conditions": "at an unlisted temperature", "source": "Averdunk and Hoppe, Zeitschrift für anorganische und allgemeine Chemie 559, 111, 1988; COD 1539611"}], "calculated": {"the local density approximation": [{"method": "LDA", "program": "dft", "notes": ["The ground state's runs didn't search the filling of the open d or f shell, so a state of lower energy, perhaps with a gap, may have been missed."], "values": {"volume": 14.04, "a": 4.14, "b": 14.442, "c": 5.637}, "minus_measured": {"volume": -1.29, "a": -0.1, "b": -0.431, "c": -0.197}, "volume_above_measured_percent": -8.4, "magnetic_order": "antiferromagnetic", "vCPU_hours": 2.5, "longest_run": "LDA single point (48 atoms, 144 k-points, spin-polarised): 2.8 min on 16 vCPUs (AMD EPYC)"}], "GGAs": [{"method": "BLYP", "program": "dft", "values": {"volume": 16.43, "a": 4.35, "b": 15.318, "c": 5.919}, "minus_measured": {"volume": 1.1, "a": 0.11, "b": 0.445, "c": 0.085}, "volume_above_measured_percent": 7.2, "magnetic_order": "antiferromagnetic", "vCPU_hours": 1.4, "longest_run": "BLYP single point with band energies (24 atoms, 120 k-points, bands at 114 k-points, spin-polarised): 77 s on 16 vCPUs (AMD EPYC)"}, {"method": "PBE", "program": "dft", "values": {"volume": 15.82, "a": 4.323, "b": 15.161, "c": 5.793}, "minus_measured": {"volume": 0.49, "a": 0.083, "b": 0.288, "c": -0.041}, "volume_above_measured_percent": 3.2, "magnetic_order": "antiferromagnetic", "vCPU_hours": 1.2, "longest_run": "PBE single point with band energies (24 atoms, 120 k-points, bands at 45 k-points, spin-polarised): 59 s on 16 vCPUs (AMD EPYC)"}, {"method": "PBEsol", "program": "dft", "values": {"volume": 14.8, "a": 4.267, "b": 14.849, "c": 5.608}, "minus_measured": {"volume": -0.53, "a": 0.027, "b": -0.024, "c": -0.226}, "volume_above_measured_percent": -3.4, "magnetic_order": "antiferromagnetic", "vCPU_hours": 1.5, "longest_run": "PBEsol single point (24 atoms, 72 k-points, spin-polarised, light settings): 59 s on 4 vCPUs (AMD EPYC)"}, {"method": "revPBE", "program": "dft", "values": {"volume": 16.66, "a": 4.358, "b": 15.448, "c": 5.937}, "minus_measured": {"volume": 1.33, "a": 0.118, "b": 0.575, "c": 0.103}, "volume_above_measured_percent": 8.7, "magnetic_order": "antiferromagnetic", "vCPU_hours": 1.2, "longest_run": "revPBE single point with band energies (24 atoms, 120 k-points, bands at 113 k-points, spin-polarised): 73 s on 16 vCPUs (AMD EPYC)"}, {"method": "RPBE", "program": "dft", "values": {"volume": 16.91, "a": 4.374, "b": 15.522, "c": 5.979}, "minus_measured": {"volume": 1.58, "a": 0.134, "b": 0.649, "c": 0.145}, "volume_above_measured_percent": 10.3, "magnetic_order": "antiferromagnetic", "vCPU_hours": 1.6, "longest_run": "RPBE single point with band energies (24 atoms, 100 k-points, bands at 19 k-points, spin-polarised): 97 s on 16 vCPUs (AMD EPYC)"}], "GGAs with dispersion forces": [{"method": "PBE+D3", "program": "dft", "values": {"volume": 15.42, "a": 4.316, "b": 14.998, "c": 5.717}, "minus_measured": {"volume": 0.09, "a": 0.076, "b": 0.125, "c": -0.117}, "volume_above_measured_percent": 0.6, "magnetic_order": "antiferromagnetic", "vCPU_hours": 1.2, "longest_run": "PBE+D3 single point with band energies (24 atoms, 120 k-points, bands at 114 k-points, spin-polarised): 77 s on 16 vCPUs (AMD EPYC)"}, {"method": "revPBE+D3", "program": "dft", "values": {"volume": 15.87, "a": 4.341, "b": 15.138, "c": 5.794}, "minus_measured": {"volume": 0.54, "a": 0.101, "b": 0.265, "c": -0.04}, "volume_above_measured_percent": 3.5, "magnetic_order": "antiferromagnetic", "vCPU_hours": 1.2, "longest_run": "revPBE+D3 single point with band energies (24 atoms, 120 k-points, bands at 114 k-points, spin-polarised): 61 s on 16 vCPUs (AMD EPYC)"}], "meta-GGAs": [{"method": "r²SCAN", "program": "dft", "values": {"volume": 15.12, "a": 4.303, "b": 14.834, "c": 5.686}, "minus_measured": {"volume": -0.21, "a": 0.063, "b": -0.039, "c": -0.148}, "volume_above_measured_percent": -1.4, "magnetic_order": "antiferromagnetic", "vCPU_hours": 1.5, "longest_run": "r²SCAN single point with band energies (24 atoms, 120 k-points, bands at 86 k-points, spin-polarised): 1.7 min on 16 vCPUs (AMD EPYC)"}, {"method": "r²SCAN+D3", "program": "dft", "values": {"volume": 14.95, "a": 4.298, "b": 14.761, "c": 5.654}, "minus_measured": {"volume": -0.38, "a": 0.058, "b": -0.112, "c": -0.18}, "volume_above_measured_percent": -2.5, "magnetic_order": "antiferromagnetic", "vCPU_hours": 1.1, "longest_run": "r²SCAN+D3 single point with band energies (24 atoms, 120 k-points, bands at 86 k-points, spin-polarised): 72 s on 16 vCPUs (AMD EPYC)"}, {"method": "r²SCAN+D4", "program": "dft", "values": {"volume": 15.0, "a": 4.299, "b": 14.785, "c": 5.663}, "minus_measured": {"volume": -0.33, "a": 0.059, "b": -0.088, "c": -0.171}, "volume_above_measured_percent": -2.2, "magnetic_order": "antiferromagnetic", "vCPU_hours": 0.98, "longest_run": "r²SCAN+D4 single point with band energies (24 atoms, 120 k-points, bands at 86 k-points, spin-polarised): 94 s on 16 vCPUs (AMD EPYC)"}, {"method": "r²SCAN+rVV10", "program": "dft", "values": {"volume": 14.79, "a": 4.3, "b": 14.683, "c": 5.621}, "minus_measured": {"volume": -0.54, "a": 0.06, "b": -0.19, "c": -0.213}, "volume_above_measured_percent": -3.5, "magnetic_order": "antiferromagnetic", "vCPU_hours": 1.0, "longest_run": "r²SCAN+rVV10 single point with band energies (24 atoms, 120 k-points, bands at 86 k-points, spin-polarised): 59 s on 16 vCPUs (AMD EPYC)"}], "functionals with a Hubbard U": [{"method": "PBE+U", "program": "dft", "values": {"volume": 16.08, "a": 4.312, "b": 15.279, "c": 5.859}, "minus_measured": {"volume": 0.75, "a": 0.072, "b": 0.406, "c": 0.025}, "volume_above_measured_percent": 4.9, "magnetic_order": "antiferromagnetic", "vCPU_hours": 1.1, "longest_run": "PBE+U search for the lowest filling of the orbitals (12 atoms, 36 k-points, spin-polarised, light settings): 87 s on 4 vCPUs (AMD EPYC)"}, {"method": "r²SCAN+U", "program": "dft", "values": {"volume": 15.25, "a": 4.292, "b": 14.912, "c": 5.719}, "minus_measured": {"volume": -0.08, "a": 0.052, "b": 0.039, "c": -0.115}, "volume_above_measured_percent": -0.5, "magnetic_order": "antiferromagnetic", "vCPU_hours": 1.6, "longest_run": "r²SCAN+U single point with band energies (24 atoms, 120 k-points, bands at 84 k-points, spin-polarised): 2.0 min on 16 vCPUs (AMD EPYC)"}], "hybrid functionals": [{"method": "B3LYP", "program": "dft", "values": {"volume": 16.0, "a": 4.297, "b": 15.175, "c": 5.887}, "minus_measured": {"volume": 0.67, "a": 0.057, "b": 0.302, "c": 0.053}, "volume_above_measured_percent": 4.3, "magnetic_order": "antiferromagnetic", "vCPU_hours": 8.4, "longest_run": "B3LYP single point (24 atoms, 24 k-points, spin-polarised): 9.3 min on 16 vCPUs (Intel Xeon)"}, {"method": "HSE06", "program": "dft", "values": {"volume": 15.56, "a": 4.269, "b": 15.071, "c": 5.802}, "minus_measured": {"volume": 0.23, "a": 0.029, "b": 0.198, "c": -0.032}, "volume_above_measured_percent": 1.5, "magnetic_order": "antiferromagnetic", "vCPU_hours": 8.8, "longest_run": "HSE06 single point (24 atoms, 24 k-points, spin-polarised): 13 min on 16 vCPUs (AMD EPYC)"}, {"method": "HSE06+D3", "program": "dft", "values": {"volume": 15.06, "a": 4.259, "b": 14.867, "c": 5.709}, "minus_measured": {"volume": -0.27, "a": 0.019, "b": -0.006, "c": -0.125}, "volume_above_measured_percent": -1.7, "magnetic_order": "antiferromagnetic", "vCPU_hours": 6.2, "longest_run": "HSE06+D3 single point (24 atoms, 24 k-points, spin-polarised): 5.1 min on 16 vCPUs (AMD EPYC)"}, {"method": "HSEsol", "program": "dft", "values": {"volume": 14.83, "a": 4.226, "b": 14.851, "c": 5.673}, "minus_measured": {"volume": -0.5, "a": -0.014, "b": -0.022, "c": -0.161}, "volume_above_measured_percent": -3.2, "magnetic_order": "antiferromagnetic", "vCPU_hours": 25, "longest_run": "HSEsol relaxation (24 atoms, 24 k-points, spin-polarised, 7 steps): 35 min on 16 vCPUs (AMD EPYC)"}, {"method": "PBE0", "program": "dft", "values": {"volume": 15.52, "a": 4.268, "b": 15.059, "c": 5.797}, "minus_measured": {"volume": 0.19, "a": 0.028, "b": 0.186, "c": -0.037}, "volume_above_measured_percent": 1.3, "magnetic_order": "antiferromagnetic", "vCPU_hours": 7.9, "longest_run": "PBE0 single point (24 atoms, 24 k-points, spin-polarised): 9.9 min on 16 vCPUs (AMD EPYC)"}, {"method": "r²SCAN0", "program": "dft", "values": {"volume": 15.05, "a": 4.26, "b": 14.843, "c": 5.713}, "minus_measured": {"volume": -0.28, "a": 0.02, "b": -0.03, "c": -0.121}, "volume_above_measured_percent": -1.8, "magnetic_order": "antiferromagnetic", "vCPU_hours": 7.0, "longest_run": "r²SCAN0 single point (24 atoms, 24 k-points, spin-polarised): 5.1 min on 16 vCPUs (AMD EPYC)"}, {"method": "r²SCANh", "program": "dft", "values": {"volume": 15.08, "a": 4.28, "b": 14.831, "c": 5.701}, "minus_measured": {"volume": -0.25, "a": 0.04, "b": -0.042, "c": -0.133}, "volume_above_measured_percent": -1.6, "magnetic_order": "antiferromagnetic", "vCPU_hours": 5.2, "longest_run": "r²SCANh single point (24 atoms, 24 k-points, spin-polarised): 5.0 min on 16 vCPUs (AMD EPYC)"}]}}